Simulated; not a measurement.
{"formula": "Cu3SbSe4", "space_group": "I-42m", "property": "sound and Debye temperature", "units": {"longitudinal speed of sound": "km/s", "transverse speed of sound": "km/s", "Debye temperature": "K"}, "notes": ["The starting structure is a measured one from the Crystallography Open Database, with 8 atoms in the primitive cell.", "A method without structure_from relaxed the crystal itself. Its time sums all of its runs on this crystal, with any search of magnetic orders. A method with structure_from starts from that ground state, whose runs its time leaves out, and so does one with relaxed_again_from, which then relaxes the crystal by its own method. Runs on elements and free atoms, which many crystals share, are mostly left out too. Machines differ, so like runs' times can differ severalfold. K-points are counted before symmetry."], "caution": "Some of these results are doubtful; see the notes after them.", "measured": [{"quantity": "longitudinal speed of sound", "value": 3.98, "conditions": "at room temperature, on a polycrystal of 96.6% density", "source": "Zhang et al., Journal of Materials Chemistry A, 2019"}, {"quantity": "transverse speed of sound", "value": 2.01, "conditions": "at room temperature, on a polycrystal of 96.6% density", "source": "Zhang et al., Journal of Materials Chemistry A, 2019"}, {"quantity": "Debye temperature", "value": 238, "conditions": "from room-temperature speeds of sound, on a polycrystal of 96.6% density", "source": "Zhang et al., Journal of Materials Chemistry A, 2019"}], "calculated": {"hybrid functionals": [{"method": "B3LYP, from the polycrystal's moduli", "program": "dft", "structure_from": "B3LYP", "calculation": "small strains in a hybrid", "notes": ["The DFT code strained the relaxed crystal in B3LYP. Its stresses are corrected for a coarse k-mesh by runs of r²SCAN.", "With unscreened exchange a metal's shear constants may be further off."], "caution": "Some of these results are doubtful; see the notes after them.", "values": {"Debye temperature": 251}, "minus_measured": {"Debye temperature": 13}, "vCPU_hours": 87, "longest_run": "B3LYP single point for the elastic constants (8 atoms, 147 k-points): 4.1 h on 16 vCPUs (Intel Xeon)", "notes_on_the_results": {"notes": ["With 147 k-points on the coarse mesh in place of 75, the bulk and shear moduli are 50.9 and 25.9 GPa, and single strains' stiffnesses move by up to 2%."]}}, {"method": "HSE06+D3, from the polycrystal's moduli", "program": "dft", "structure_from": "HSE06+D3", "calculation": "small strains in HSE06", "notes": ["The DFT code strained the relaxed crystal in HSE06+D3. Its stresses are corrected for a coarse k-mesh by runs of r²SCAN+rVV10."], "caution": "Some of these results are doubtful; see the notes after them.", "values": {"Debye temperature": 252}, "minus_measured": {"Debye temperature": 14}, "vCPU_hours": 27, "longest_run": "HSE06+D3 single point for the elastic constants (8 atoms, 147 k-points): 24 min on 16 vCPUs (AMD EPYC)", "notes_on_the_results": {"notes": ["With 147 k-points on the coarse mesh in place of 75, the bulk and shear moduli are 70.9 and 26.5 GPa, and single strains' stiffnesses move by up to 2%."]}}, {"method": "HSE06, from the polycrystal's moduli", "program": "dft", "structure_from": "HSE06", "calculation": "small strains in HSE06", "notes": ["The DFT code strained the relaxed crystal in HSE06. Its stresses are corrected for a coarse k-mesh by runs of r²SCAN."], "caution": "Some of these results are doubtful; see the notes after them.", "values": {"Debye temperature": 252}, "minus_measured": {"Debye temperature": 14}, "vCPU_hours": 134, "longest_run": "HSE06 single point for the elastic constants (8 atoms, 147 k-points): 7.2 h on 16 vCPUs (Intel Xeon)", "notes_on_the_results": {"notes": ["With 147 k-points on the coarse mesh in place of 75, the bulk and shear moduli are 59.4 and 26.4 GPa, and single strains' stiffnesses move by up to 1%."]}}, {"method": "HSEsol, from the polycrystal's moduli", "program": "dft", "structure_from": "HSEsol", "calculation": "small strains in a hybrid", "notes": ["The DFT code strained the relaxed crystal in HSEsol. Its stresses are corrected for a coarse k-mesh by runs of r²SCAN."], "caution": "Some of these results are doubtful; see the notes after them.", "values": {"Debye temperature": 259}, "minus_measured": {"Debye temperature": 21}, "vCPU_hours": 27, "longest_run": "HSEsol single point for the elastic constants (8 atoms, 147 k-points): 44 min on 16 vCPUs (Intel Xeon)", "notes_on_the_results": {"notes": ["With 147 k-points on the coarse mesh in place of 75, the bulk and shear moduli are 68.6 and 28.1 GPa, and single strains' stiffnesses move by up to 1%."]}}, {"method": "PBE0, from the polycrystal's moduli", "program": "dft", "structure_from": "PBE0", "calculation": "small strains in a hybrid", "notes": ["The DFT code strained the relaxed crystal in PBE0. Its stresses aren't corrected for its coarse k-mesh, since r²SCAN may not hold this insulator's state."], "values": {"Debye temperature": 251}, "minus_measured": {"Debye temperature": 13}, "vCPU_hours": 7.0, "longest_run": "PBE0 relaxation in a fixed cell for the elastic constants (8 atoms, 75 k-points, 6 steps): 6.9 min on 16 vCPUs (AMD EPYC)"}, {"method": "r²SCAN0, from the polycrystal's moduli", "program": "dft", "structure_from": "r²SCAN0", "calculation": "small strains in a hybrid", "notes": ["The DFT code strained the relaxed crystal in r²SCAN0. Its stresses are corrected for a coarse k-mesh by runs of r²SCAN.", "With unscreened exchange a metal's shear constants may be further off."], "caution": "Some of these results are doubtful; see the notes after them.", "values": {"Debye temperature": 260}, "minus_measured": {"Debye temperature": 22}, "vCPU_hours": 21, "longest_run": "r²SCAN0 relaxation in a fixed cell for the elastic constants (8 atoms, 75 k-points, 7 steps): 15 min on 16 vCPUs (Intel Xeon)", "notes_on_the_results": {"notes": ["With 147 k-points on the coarse mesh in place of 75, the bulk and shear moduli are 63.8 and 28.0 GPa, and single strains' stiffnesses move by up to 2%."]}}, {"method": "r²SCANh, from the polycrystal's moduli", "program": "dft", "structure_from": "r²SCANh", "calculation": "small strains in a hybrid", "notes": ["The DFT code strained the relaxed crystal in r²SCANh. Its stresses are corrected for a coarse k-mesh by runs of r²SCAN.", "With unscreened exchange a metal's shear constants may be further off."], "caution": "Some of these results are doubtful; see the notes after them.", "values": {"Debye temperature": 255}, "minus_measured": {"Debye temperature": 17}, "vCPU_hours": 23, "longest_run": "r²SCANh relaxation in a fixed cell for the elastic constants (8 atoms, 75 k-points, 5 steps): 22 min on 16 vCPUs (AMD EPYC)", "notes_on_the_results": {"notes": ["With 147 k-points on the coarse mesh in place of 75, the bulk and shear moduli are 66.0 and 27.2 GPa, and single strains' stiffnesses move by up to 2%."]}}]}, "notes_on_the_results": {"notes_on_several_methods": [{"methods": ["B3LYP, from the polycrystal's moduli", "HSE06+D3, from the polycrystal's moduli", "HSE06, from the polycrystal's moduli", "HSEsol, from the polycrystal's moduli", "r²SCAN0, from the polycrystal's moduli", "r²SCANh, from the polycrystal's moduli"], "note": "r²SCAN has next to no gap there, so that correction is rough."}]}}